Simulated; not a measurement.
{"formula": "Mg2Sn", "space_group": "Fm-3m", "property": "cell", "units": {"volume": "Å³ per atom", "a": "Å"}, "notes": ["The measured volume is a single paper's, mostly at room temperature, and other papers' can differ from it by 1 or 2%.", "A calculated cell leaves out zero-point and thermal expansion, unless its method names them.", "The starting structure is a measured one from the Crystallography Open Database, with 3 atoms in the primitive cell.", "A method without structure_from relaxed the crystal itself. Its time sums all of its runs on this crystal, with any search of magnetic orders. A method with structure_from starts from that ground state, whose runs its time leaves out, and so does one with relaxed_again_from, which then relaxes the crystal by its own method. Runs on elements and free atoms, which many crystals share, are mostly left out too. Machines differ, so like runs' times can differ severalfold. K-points are counted before symmetry."], "measured": [{"quantity": "volume", "value": 25.73, "conditions": "at an unlisted temperature", "source": "Brauer and Tiesler, Zeitschrift für anorganische und allgemeine Chemie 262, 319, 1950; COD 1537878"}, {"quantity": "a", "value": 6.759, "conditions": "at an unlisted temperature", "source": "Brauer and Tiesler, Zeitschrift für anorganische und allgemeine Chemie 262, 319, 1950; COD 1537878"}], "calculated": {"the local density approximation": [{"method": "LDA", "program": "our DFT code", "values": {"volume": 24.65, "a": 6.663}, "minus_measured": {"volume": -1.08, "a": -0.096}, "volume_above_measured_percent": -4.2, "vCPU_hours": 0.028, "longest_run": "Our DFT code, LDA single point with band energies (3 atoms, 9×9×9 k-mesh, bands at 332 k-points): 6 s on 4 vCPUs (AMD EPYC)"}], "GGAs": [{"method": "AM05", "program": "VASP 6.6.1", "values": {"volume": 25.69, "a": 6.756}, "minus_measured": {"volume": -0.04, "a": -0.003}, "volume_above_measured_percent": -0.2}, {"method": "BLYP", "program": "our DFT code", "values": {"volume": 27.18, "a": 6.883}, "minus_measured": {"volume": 1.45, "a": 0.124}, "volume_above_measured_percent": 5.6, "vCPU_hours": 0.024, "longest_run": "Our DFT code, BLYP relaxation (3 atoms, 8×8×8 k-mesh, 4 steps): 4 s on 4 vCPUs (Intel Xeon)"}, {"method": "PBE", "program": "our DFT code", "values": {"volume": 26.39, "a": 6.816}, "minus_measured": {"volume": 0.66, "a": 0.057}, "volume_above_measured_percent": 2.6, "vCPU_hours": 0.02, "longest_run": "Our DFT code, PBE relaxation (3 atoms, 14×14×14 k-mesh, 3 steps): 5 s on 4 vCPUs (AMD EPYC)"}, {"method": "PBEsol", "program": "our DFT code", "values": {"volume": 25.59, "a": 6.746}, "minus_measured": {"volume": -0.14, "a": -0.013}, "volume_above_measured_percent": -0.6, "vCPU_hours": 0.032, "longest_run": "Our DFT code, PBEsol relaxation (3 atoms, 14×14×14 k-mesh, 3 steps): 11 s on 4 vCPUs (AMD EPYC)"}, {"method": "revPBE", "program": "our DFT code", "values": {"volume": 27.02, "a": 6.87}, "minus_measured": {"volume": 1.29, "a": 0.111}, "volume_above_measured_percent": 5.0, "vCPU_hours": 0.02, "longest_run": "Our DFT code, revPBE relaxation (3 atoms, 8×8×8 k-mesh, 4 steps): 4 s on 4 vCPUs (Intel Xeon)"}, {"method": "RPBE", "program": "our DFT code", "values": {"volume": 27.2, "a": 6.885}, "minus_measured": {"volume": 1.47, "a": 0.126}, "volume_above_measured_percent": 5.7, "vCPU_hours": 0.02, "longest_run": "Our DFT code, RPBE relaxation (3 atoms, 14×14×14 k-mesh, 3 steps): 5 s on 4 vCPUs (AMD EPYC)"}], "GGAs with dispersion forces": [{"method": "BEEF-vdW", "program": "VASP 6.6.1", "values": {"volume": 26.85, "a": 6.855}, "minus_measured": {"volume": 1.12, "a": 0.096}, "volume_above_measured_percent": 4.3}, {"method": "optB86b-vdW", "program": "VASP 6.6.1", "values": {"volume": 25.85, "a": 6.77}, "minus_measured": {"volume": 0.12, "a": 0.011}, "volume_above_measured_percent": 0.5}, {"method": "optB88-vdW", "program": "VASP 6.6.1", "values": {"volume": 26.01, "a": 6.783}, "minus_measured": {"volume": 0.28, "a": 0.024}, "volume_above_measured_percent": 1.1}, {"method": "PBE+D3", "program": "our DFT code", "values": {"volume": 25.2, "a": 6.712}, "minus_measured": {"volume": -0.53, "a": -0.047}, "volume_above_measured_percent": -2.1, "vCPU_hours": 0.031, "longest_run": "Our DFT code, PBE+D3 relaxation (3 atoms, 14×14×14 k-mesh, 3 steps): 7 s on 4 vCPUs (AMD EPYC)"}, {"method": "rev-vdW-DF2", "program": "VASP 6.6.1", "values": {"volume": 25.95, "a": 6.778}, "minus_measured": {"volume": 0.22, "a": 0.019}, "volume_above_measured_percent": 0.9}, {"method": "revPBE+D3", "program": "our DFT code", "values": {"volume": 24.75, "a": 6.672}, "minus_measured": {"volume": -0.98, "a": -0.087}, "volume_above_measured_percent": -3.8, "vCPU_hours": 0.026, "longest_run": "Our DFT code, revPBE+D3 relaxation (3 atoms, 14×14×14 k-mesh, 3 steps): 8 s on 4 vCPUs (Intel Xeon)"}, {"method": "rVV10", "program": "VASP 6.6.1", "values": {"volume": 26.62, "a": 6.836}, "minus_measured": {"volume": 0.89, "a": 0.077}, "volume_above_measured_percent": 3.4}, {"method": "vdW-DF-cx", "program": "VASP 6.6.1", "values": {"volume": 25.84, "a": 6.768}, "minus_measured": {"volume": 0.11, "a": 0.009}, "volume_above_measured_percent": 0.4}, {"method": "vdW-DF2", "program": "VASP 6.6.1", "values": {"volume": 27.75, "a": 6.931}, "minus_measured": {"volume": 2.02, "a": 0.172}, "volume_above_measured_percent": 7.8}, {"method": "vdW-DF3-opt2", "program": "VASP 6.6.1", "values": {"volume": 25.83, "a": 6.767}, "minus_measured": {"volume": 0.1, "a": 0.008}, "volume_above_measured_percent": 0.4}], "meta-GGAs": [{"method": "LAK", "program": "VASP 6.6.1", "values": {"volume": 26.47, "a": 6.823}, "minus_measured": {"volume": 0.74, "a": 0.064}, "volume_above_measured_percent": 2.9}, {"method": "MS2", "program": "VASP 6.6.1", "values": {"volume": 25.72, "a": 6.758}, "minus_measured": {"volume": -0.01, "a": -0.001}, "volume_above_measured_percent": -0.1}, {"method": "OFR2", "program": "VASP 6.6.1", "values": {"volume": 25.06, "a": 6.699}, "minus_measured": {"volume": -0.67, "a": -0.06}, "volume_above_measured_percent": -2.6}, {"method": "r²SCAN", "program": "our DFT code", "values": {"volume": 25.75, "a": 6.761}, "minus_measured": {"volume": 0.02, "a": 0.002}, "volume_above_measured_percent": 0.1, "vCPU_hours": 0.022, "longest_run": "Our DFT code, r²SCAN relaxation (3 atoms, 6×6×6 k-mesh, 3 steps): 3 s on 4 vCPUs (Intel Xeon)"}, {"method": "r²SCAN", "program": "VASP 6.6.1", "values": {"volume": 25.63, "a": 6.75}, "minus_measured": {"volume": -0.1, "a": -0.009}, "volume_above_measured_percent": -0.4}, {"method": "r²SCAN+D3", "program": "our DFT code", "values": {"volume": 25.24, "a": 6.716}, "minus_measured": {"volume": -0.49, "a": -0.043}, "volume_above_measured_percent": -1.9, "vCPU_hours": 0.022, "longest_run": "Our DFT code, r²SCAN+D3 relaxation (3 atoms, 6×6×6 k-mesh, 4 steps): 7 s on 4 vCPUs (AMD EPYC)"}, {"method": "r²SCAN+D4", "program": "our DFT code", "values": {"volume": 25.48, "a": 6.737}, "minus_measured": {"volume": -0.25, "a": -0.022}, "volume_above_measured_percent": -1.0, "vCPU_hours": 0.027, "longest_run": "Our DFT code, r²SCAN+D4 relaxation (3 atoms, 6×6×6 k-mesh, 4 steps): 7 s on 4 vCPUs (AMD EPYC)"}, {"method": "r²SCAN+rVV10", "program": "our DFT code", "values": {"volume": 25.53, "a": 6.741}, "minus_measured": {"volume": -0.2, "a": -0.018}, "volume_above_measured_percent": -0.8, "vCPU_hours": 0.042, "longest_run": "Our DFT code, r²SCAN+rVV10 single point with band energies (3 atoms, 7×7×7 k-mesh, bands at 68 k-points): 7 s on 4 vCPUs (AMD EPYC)"}, {"method": "SCAN", "program": "VASP 6.6.1", "values": {"volume": 25.56, "a": 6.744}, "minus_measured": {"volume": -0.17, "a": -0.015}, "volume_above_measured_percent": -0.7}], "hybrid functionals": [{"method": "B3LYP", "program": "our DFT code", "values": {"volume": 26.25, "a": 6.804}, "minus_measured": {"volume": 0.52, "a": 0.045}, "volume_above_measured_percent": 2.0, "vCPU_hours": 0.2, "longest_run": "Our DFT code, B3LYP relaxation (3 atoms, 5×5×5 k-mesh, 4 steps): 23 s on 16 vCPUs (AMD EPYC)"}, {"method": "HSE06", "program": "our DFT code", "values": {"volume": 25.75, "a": 6.761}, "minus_measured": {"volume": 0.02, "a": 0.002}, "volume_above_measured_percent": 0.1, "vCPU_hours": 0.11, "longest_run": "Our DFT code, HSE06 relaxation (3 atoms, 5×5×5 k-mesh, 2 steps): 8 s on 16 vCPUs (AMD EPYC)"}, {"method": "HSE06+D3", "program": "our DFT code", "values": {"volume": 24.39, "a": 6.64}, "minus_measured": {"volume": -1.34, "a": -0.119}, "volume_above_measured_percent": -5.2, "vCPU_hours": 0.28, "longest_run": "Our DFT code, HSE06+D3 relaxation (3 atoms, 5×5×5 k-mesh, 4 steps): 32 s on 16 vCPUs (AMD EPYC)"}, {"method": "HSEsol", "program": "our DFT code", "values": {"volume": 25.29, "a": 6.72}, "minus_measured": {"volume": -0.44, "a": -0.039}, "volume_above_measured_percent": -1.7, "vCPU_hours": 0.32, "longest_run": "Our DFT code, HSEsol single point with band energies (3 atoms, 6×6×6 k-mesh, bands at 2 k-points): 41 s on 16 vCPUs (AMD EPYC)"}, {"method": "PBE0", "program": "our DFT code", "values": {"volume": 25.75, "a": 6.761}, "minus_measured": {"volume": 0.02, "a": 0.002}, "volume_above_measured_percent": 0.1, "vCPU_hours": 0.22, "longest_run": "Our DFT code, PBE0 single point with band energies (3 atoms, 6×6×6 k-mesh, bands at 2 k-points): 28 s on 16 vCPUs (AMD EPYC)"}, {"method": "r²SCAN0", "program": "our DFT code", "values": {"volume": 25.46, "a": 6.735}, "minus_measured": {"volume": -0.27, "a": -0.024}, "volume_above_measured_percent": -1.0, "vCPU_hours": 0.24, "longest_run": "Our DFT code, r²SCAN0 single point with band energies (3 atoms, 6×6×6 k-mesh, bands at 2 k-points): 30 s on 16 vCPUs (AMD EPYC)"}, {"method": "r²SCANh", "program": "our DFT code", "values": {"volume": 25.59, "a": 6.746}, "minus_measured": {"volume": -0.14, "a": -0.013}, "volume_above_measured_percent": -0.6, "vCPU_hours": 0.12, "longest_run": "Our DFT code, r²SCANh relaxation (3 atoms, 5×5×5 k-mesh, 3 steps): 12 s on 16 vCPUs (AMD EPYC)"}]}, "without_a_value": [{"methods": ["revTPSS in VASP"], "why": "Our set-up doesn't run it."}]}